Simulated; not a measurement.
{"formula": "Gd4GaSbS9", "space_group": "Aea2", "property": "cell", "units": {"volume": "Å³ per atom", "a": "Å", "b": "Å", "c": "Å"}, "notes": ["The measured volume is a single paper's, mostly at room temperature, and other papers' can differ from it by 1 or 2%.", "A calculated cell leaves out zero-point and thermal expansion, unless its method names them.", "The starting structure is a measured one from the Crystallography Open Database, with 60 atoms in the primitive cell.", "Each ground state has the lowest of a few collinear magnetic orders, which needn't be the real crystal's.", "A method without structure_from relaxed the crystal itself. Its time sums all of its runs on this crystal, with any search of magnetic orders. A method with structure_from starts from that ground state, whose runs its time leaves out, and so does one with relaxed_again_from, which then relaxes the crystal by its own method. Runs on elements and free atoms, which many crystals share, are mostly left out too. Machines differ, so like runs' times can differ severalfold. K-points are counted before symmetry."], "measured": [{"quantity": "volume", "value": 22.16, "conditions": "at an unlisted temperature", "source": "Chen et al., Journal of the American Chemical Society, 2011; COD 4105841"}, {"quantity": "a", "value": 13.573, "conditions": "at an unlisted temperature", "source": "Chen et al., Journal of the American Chemical Society, 2011; COD 4105841"}, {"quantity": "b", "value": 13.896, "conditions": "at an unlisted temperature", "source": "Chen et al., Journal of the American Chemical Society, 2011; COD 4105841"}, {"quantity": "c", "value": 14.098, "conditions": "at an unlisted temperature", "source": "Chen et al., Journal of the American Chemical Society, 2011; COD 4105841"}], "calculated": {"the local density approximation": [{"method": "LDA", "program": "our DFT code", "values": {"volume": 20.84, "a": 13.317, "b": 13.562, "c": 13.846}, "minus_measured": {"volume": -1.32, "a": -0.256, "b": -0.334, "c": -0.252}, "volume_above_measured_percent": -6.0, "magnetic_order": "ferrimagnetic", "vCPU_hours": 11, "longest_run": "Our DFT code, LDA single point with band energies (60 atoms, 32 k-points, bands at 30 k-points, spin-polarised): 8.2 min on 16 vCPUs (Intel Xeon)"}], "GGAs": [{"method": "BLYP", "program": "our DFT code", "values": {"volume": 24.52, "a": 13.885, "b": 14.408, "c": 14.707}, "minus_measured": {"volume": 2.36, "a": 0.312, "b": 0.512, "c": 0.609}, "volume_above_measured_percent": 10.6, "magnetic_order": "antiferromagnetic, undecided", "vCPU_hours": 10, "longest_run": "Our DFT code, BLYP relaxation (60 atoms, 8 k-points, spin-polarised, 8 steps): 4.1 min on 16 vCPUs (Intel Xeon)"}, {"method": "PBE", "program": "VASP 6.6.1", "values": {"volume": 22.83, "a": 13.648, "b": 14.007, "c": 14.331}, "minus_measured": {"volume": 0.67, "a": 0.075, "b": 0.111, "c": 0.233}, "volume_above_measured_percent": 3.0, "magnetic_order": "antiferromagnetic"}, {"method": "PBE", "program": "our DFT code", "values": {"volume": 22.76, "a": 13.639, "b": 13.989, "c": 14.315}, "minus_measured": {"volume": 0.6, "a": 0.066, "b": 0.093, "c": 0.217}, "volume_above_measured_percent": 2.7, "magnetic_order": "antiferromagnetic, undecided", "vCPU_hours": 11, "longest_run": "Our DFT code, PBE single point (60 atoms, 32 k-points, spin-polarised): 3.5 min on 16 vCPUs (Intel Xeon)"}, {"method": "PBEsol", "program": "our DFT code", "values": {"volume": 21.5, "a": 13.435, "b": 13.705, "c": 14.01}, "minus_measured": {"volume": -0.66, "a": -0.138, "b": -0.191, "c": -0.088}, "volume_above_measured_percent": -3.0, "magnetic_order": "antiferromagnetic, undecided", "vCPU_hours": 11, "longest_run": "Our DFT code, PBEsol single point with band energies (60 atoms, 32 k-points, bands at 60 k-points, spin-polarised): 9.9 min on 16 vCPUs (Intel Xeon)"}, {"method": "PBEsol", "program": "VASP 6.6.1", "values": {"volume": 21.52, "a": 13.439, "b": 13.708, "c": 14.017}, "minus_measured": {"volume": -0.64, "a": -0.134, "b": -0.188, "c": -0.081}, "volume_above_measured_percent": -2.9, "magnetic_order": "ferrimagnetic, undecided"}, {"method": "revPBE", "program": "our DFT code", "values": {"volume": 23.47, "a": 13.744, "b": 14.142, "c": 14.491}, "minus_measured": {"volume": 1.31, "a": 0.171, "b": 0.246, "c": 0.393}, "volume_above_measured_percent": 5.9, "magnetic_order": "antiferromagnetic, undecided", "vCPU_hours": 9.6, "longest_run": "Our DFT code, revPBE single point with band energies (60 atoms, 32 k-points, bands at 45 k-points, spin-polarised): 3.7 min on 16 vCPUs (AMD EPYC)"}, {"method": "RPBE", "program": "our DFT code", "values": {"volume": 23.76, "a": 13.781, "b": 14.211, "c": 14.558}, "minus_measured": {"volume": 1.6, "a": 0.208, "b": 0.315, "c": 0.46}, "volume_above_measured_percent": 7.2, "magnetic_order": "antiferromagnetic, undecided", "vCPU_hours": 12, "longest_run": "Our DFT code, RPBE single point with band energies (60 atoms, 32 k-points, bands at 39 k-points, spin-polarised): 6.0 min on 16 vCPUs (Intel Xeon)"}], "GGAs with dispersion forces": [{"method": "optB88-vdW", "program": "VASP 6.6.1", "values": {"volume": 22.52, "a": 13.637, "b": 13.97, "c": 14.183}, "minus_measured": {"volume": 0.36, "a": 0.064, "b": 0.074, "c": 0.085}, "volume_above_measured_percent": 1.6, "magnetic_order": "antiferromagnetic"}, {"method": "PBE+D3", "program": "our DFT code", "values": {"volume": 21.63, "a": 13.483, "b": 13.777, "c": 13.973}, "minus_measured": {"volume": -0.53, "a": -0.09, "b": -0.119, "c": -0.125}, "volume_above_measured_percent": -2.4, "magnetic_order": "ferrimagnetic, undecided", "vCPU_hours": 13, "longest_run": "Our DFT code, PBE+D3 single point with band energies (60 atoms, 32 k-points, bands at 52 k-points, spin-polarised): 8.6 min on 16 vCPUs (Intel Xeon)"}, {"method": "revPBE+D3", "program": "our DFT code", "values": {"volume": 21.21, "a": 13.436, "b": 13.71, "c": 13.82}, "minus_measured": {"volume": -0.95, "a": -0.137, "b": -0.186, "c": -0.278}, "volume_above_measured_percent": -4.3, "magnetic_order": "ferrimagnetic", "vCPU_hours": 9.8, "longest_run": "Our DFT code, revPBE+D3 single point with band energies (60 atoms, 32 k-points, bands at 73 k-points, spin-polarised): 5.9 min on 16 vCPUs (AMD EPYC)"}, {"method": "rVV10", "program": "VASP 6.6.1", "values": {"volume": 22.92, "a": 13.721, "b": 14.061, "c": 14.258}, "minus_measured": {"volume": 0.76, "a": 0.148, "b": 0.165, "c": 0.16}, "volume_above_measured_percent": 3.5, "magnetic_order": "antiferromagnetic"}, {"method": "vdW-DF2", "program": "VASP 6.6.1", "values": {"volume": 24.67, "a": 14.005, "b": 14.445, "c": 14.632}, "minus_measured": {"volume": 2.51, "a": 0.432, "b": 0.549, "c": 0.534}, "volume_above_measured_percent": 11.3, "magnetic_order": "antiferromagnetic"}, {"method": "vdW-DF3-opt2", "program": "VASP 6.6.1", "values": {"volume": 21.98, "a": 13.546, "b": 13.846, "c": 14.064}, "minus_measured": {"volume": -0.18, "a": -0.027, "b": -0.05, "c": -0.034}, "volume_above_measured_percent": -0.8, "magnetic_order": "antiferromagnetic"}], "meta-GGAs": [{"method": "LAK", "program": "VASP 6.6.1", "values": {"volume": 23.52, "a": 13.758, "b": 14.219, "c": 14.431}, "minus_measured": {"volume": 1.36, "a": 0.185, "b": 0.323, "c": 0.333}, "volume_above_measured_percent": 6.2, "magnetic_order": "antiferromagnetic"}, {"method": "r²SCAN", "program": "our DFT code", "values": {"volume": 22.54, "a": 13.603, "b": 13.979, "c": 14.227}, "minus_measured": {"volume": 0.38, "a": 0.03, "b": 0.083, "c": 0.129}, "volume_above_measured_percent": 1.7, "magnetic_order": "antiferromagnetic, undecided", "vCPU_hours": 17, "longest_run": "Our DFT code, r²SCAN single point with band energies (60 atoms, 32 k-points, bands at 42 k-points, spin-polarised): 9.1 min on 16 vCPUs (Intel Xeon)"}, {"method": "r²SCAN+D3", "program": "our DFT code", "values": {"volume": 22.06, "a": 13.531, "b": 13.881, "c": 14.093}, "minus_measured": {"volume": -0.1, "a": -0.042, "b": -0.015, "c": -0.005}, "volume_above_measured_percent": -0.5, "magnetic_order": "antiferromagnetic, undecided", "vCPU_hours": 14, "longest_run": "Our DFT code, r²SCAN+D3 single point with band energies (60 atoms, 32 k-points, bands at 41 k-points, spin-polarised): 6.7 min on 16 vCPUs (Intel Xeon)"}, {"method": "r²SCAN+D4", "program": "our DFT code", "values": {"volume": 22.21, "a": 13.555, "b": 13.914, "c": 14.134}, "minus_measured": {"volume": 0.05, "a": -0.018, "b": 0.018, "c": 0.036}, "volume_above_measured_percent": 0.3, "magnetic_order": "antiferromagnetic, undecided", "vCPU_hours": 15, "longest_run": "Our DFT code, r²SCAN+D4 relaxation (60 atoms, 8 k-points, spin-polarised, 6 steps): 6.4 min on 16 vCPUs (Intel Xeon)"}, {"method": "r²SCAN+rVV10", "program": "our DFT code", "values": {"volume": 22.14, "a": 13.552, "b": 13.896, "c": 14.109}, "minus_measured": {"volume": -0.02, "a": -0.021, "b": 0.0, "c": 0.011}, "volume_above_measured_percent": -0.1, "magnetic_order": "antiferromagnetic, undecided", "vCPU_hours": 17, "longest_run": "Our DFT code, r²SCAN+rVV10 single point with band energies (60 atoms, 32 k-points, bands at 54 k-points, spin-polarised): 7.5 min on 16 vCPUs (Intel Xeon)"}], "hybrid functionals": [{"method": "B3LYP", "program": "our DFT code", "values": {"volume": 23.96, "a": 13.764, "b": 14.338, "c": 14.571}, "minus_measured": {"volume": 1.8, "a": 0.191, "b": 0.442, "c": 0.473}, "volume_above_measured_percent": 8.1, "magnetic_order": "antiferromagnetic, undecided", "vCPU_hours": 38, "longest_run": "Our DFT code, B3LYP single point (60 atoms, 2 k-points, spin-polarised): 13 min on 32 vCPUs (AMD EPYC)"}, {"method": "HSE06", "program": "our DFT code", "values": {"volume": 22.56, "a": 13.582, "b": 13.974, "c": 14.266}, "minus_measured": {"volume": 0.4, "a": 0.009, "b": 0.078, "c": 0.168}, "volume_above_measured_percent": 1.8, "magnetic_order": "antiferromagnetic, undecided", "vCPU_hours": 39, "longest_run": "Our DFT code, HSE06 single point (60 atoms, 2 k-points, spin-polarised): 19 min on 32 vCPUs (Intel Xeon)"}, {"method": "HSE06+D3", "program": "our DFT code", "values": {"volume": 21.28, "a": 13.397, "b": 13.716, "c": 13.901}, "minus_measured": {"volume": -0.88, "a": -0.176, "b": -0.18, "c": -0.197}, "volume_above_measured_percent": -3.9, "magnetic_order": "antiferromagnetic, undecided", "vCPU_hours": 37, "longest_run": "Our DFT code, r²SCAN+rVV10 single point with band energies (60 atoms, 32 k-points, bands at 60 k-points, spin-polarised): 8.7 min on 16 vCPUs (Intel Xeon)"}, {"method": "HSEsol", "program": "our DFT code", "values": {"volume": 21.77, "a": 13.452, "b": 13.794, "c": 14.077}, "minus_measured": {"volume": -0.39, "a": -0.121, "b": -0.102, "c": -0.021}, "volume_above_measured_percent": -1.8, "magnetic_order": "antiferromagnetic, undecided", "vCPU_hours": 136, "longest_run": "Our DFT code, HSEsol relaxation (60 atoms, 2 k-points, spin-polarised, 7 steps): 92 min on 32 vCPUs (Intel Xeon)"}, {"method": "PBE0", "program": "our DFT code", "values": {"volume": 22.55, "a": 13.581, "b": 13.976, "c": 14.255}, "minus_measured": {"volume": 0.39, "a": 0.008, "b": 0.08, "c": 0.157}, "volume_above_measured_percent": 1.7, "magnetic_order": "antiferromagnetic, undecided", "vCPU_hours": 46, "longest_run": "Our DFT code, PBE0 single point (60 atoms, 2 k-points, spin-polarised): 24 min on 32 vCPUs (AMD EPYC)"}, {"method": "r²SCAN0", "program": "our DFT code", "values": {"volume": 22.52, "a": 13.58, "b": 13.991, "c": 14.225}, "minus_measured": {"volume": 0.36, "a": 0.007, "b": 0.095, "c": 0.127}, "volume_above_measured_percent": 1.6, "magnetic_order": "antiferromagnetic, undecided", "vCPU_hours": 43, "longest_run": "Our DFT code, r²SCAN0 single point (60 atoms, 2 k-points, spin-polarised): 18 min on 32 vCPUs (Intel Xeon)"}, {"method": "r²SCANh", "program": "our DFT code", "values": {"volume": 22.56, "a": 13.591, "b": 13.99, "c": 14.236}, "minus_measured": {"volume": 0.4, "a": 0.018, "b": 0.094, "c": 0.138}, "volume_above_measured_percent": 1.8, "magnetic_order": "antiferromagnetic, undecided", "vCPU_hours": 38, "longest_run": "Our DFT code, r²SCANh single point (60 atoms, 2 k-points, spin-polarised): 13 min on 32 vCPUs (Intel Xeon)"}]}, "without_a_value": [{"methods": ["AM05 in VASP", "BEEF-vdW in VASP", "rev-vdW-DF2 in VASP", "optB86b-vdW in VASP", "vdW-DF-cx in VASP", "r²SCAN in VASP", "r²SCAN in ABINIT"], "why": "It gave no result. It was stopped before it finished."}, {"methods": ["SCAN in VASP"], "why": "Our set-up doesn't run it."}, {"methods": ["revTPSS in VASP"], "why": "Our set-up doesn't run it."}, {"methods": ["MS2 in VASP"], "why": "Our set-up doesn't run it."}, {"methods": ["r²SCAN-L in VASP"], "why": "Our set-up doesn't run it."}, {"methods": ["OFR2 in VASP"], "why": "Our set-up doesn't run it."}]}